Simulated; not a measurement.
{"formula": "La3Se4", "space_group": "I-43d", "property": "cell", "units": {"volume": "Å³ per atom", "a": "Å"}, "notes": ["The measured volume is a single paper's, mostly at room temperature, and other papers' can differ from it by 1 or 2%.", "A calculated cell leaves out zero-point and thermal expansion, unless its method names them.", "The starting structure is a measured one from the Crystallography Open Database, with 14 atoms in the primitive cell.", "Each ground state has the lowest of a few collinear magnetic orders, which needn't be the real crystal's.", "A method without structure_from relaxed the crystal itself. Its time sums all of its runs on this crystal, with any search of magnetic orders. A method with structure_from starts from that ground state, whose runs its time leaves out, and so does one with relaxed_again_from, which then relaxes the crystal by its own method. Runs on elements and free atoms, which many crystals share, are mostly left out too. Machines differ, so like runs' times can differ severalfold. K-points are counted before symmetry."], "measured": [{"quantity": "volume", "value": 26.56, "conditions": "at an unlisted temperature", "source": "Solid Compound of Transition Elements, Int. Conference Stuttgart 1979, page 114, 1973; COD 1537932"}, {"quantity": "a", "value": 9.06, "conditions": "at an unlisted temperature", "source": "Solid Compound of Transition Elements, Int. Conference Stuttgart 1979, page 114, 1973; COD 1537932"}], "calculated": {"the local density approximation": [{"method": "LDA", "program": "our DFT code", "values": {"volume": 24.99, "a": 8.878}, "minus_measured": {"volume": -1.57, "a": -0.182}, "volume_above_measured_percent": -5.9, "magnetic_order": "none", "vCPU_hours": 0.92, "longest_run": "Our DFT code, LDA single point (28 atoms, 64 k-points, spin-polarised, light settings): 1.9 min on 16 vCPUs (AMD EPYC)"}], "GGAs": [{"method": "AM05", "program": "VASP 6.6.1", "values": {"volume": 25.7, "a": 8.962}, "minus_measured": {"volume": -0.86, "a": -0.098}, "volume_above_measured_percent": -3.2, "magnetic_order": "none"}, {"method": "BLYP", "program": "our DFT code", "values": {"volume": 28.82, "a": 9.31}, "minus_measured": {"volume": 2.26, "a": 0.25}, "volume_above_measured_percent": 8.5, "magnetic_order": "none", "vCPU_hours": 0.99, "longest_run": "Our DFT code, BLYP single point (28 atoms, 54 k-points, spin-polarised, light settings): 66 s on 16 vCPUs (AMD EPYC)"}, {"method": "PBE", "program": "our DFT code", "values": {"volume": 26.89, "a": 9.097}, "minus_measured": {"volume": 0.33, "a": 0.037}, "volume_above_measured_percent": 1.2, "magnetic_order": "none", "vCPU_hours": 0.65, "longest_run": "Our DFT code, PBE single point (28 atoms, 64 k-points, spin-polarised, light settings): 47 s on 16 vCPUs (Intel Xeon)"}, {"method": "PBEsol", "program": "our DFT code", "values": {"volume": 25.58, "a": 8.948}, "minus_measured": {"volume": -0.98, "a": -0.112}, "volume_above_measured_percent": -3.7, "magnetic_order": "none", "vCPU_hours": 0.61, "longest_run": "Our DFT code, PBEsol single point (14 atoms, 5×5×5 k-mesh, spin-polarised, light settings): 53 s on 4 vCPUs (Intel Xeon)"}, {"method": "revPBE", "program": "our DFT code", "values": {"volume": 27.5, "a": 9.165}, "minus_measured": {"volume": 0.94, "a": 0.105}, "volume_above_measured_percent": 3.5, "magnetic_order": "none", "vCPU_hours": 0.96, "longest_run": "Our DFT code, revPBE single point (28 atoms, 64 k-points, spin-polarised, light settings): 1.7 min on 16 vCPUs (Intel Xeon)"}, {"method": "RPBE", "program": "our DFT code", "values": {"volume": 27.74, "a": 9.193}, "minus_measured": {"volume": 1.18, "a": 0.133}, "volume_above_measured_percent": 4.5, "magnetic_order": "none", "vCPU_hours": 1.6, "longest_run": "Our DFT code, RPBE single point (28 atoms, 64 k-points, spin-polarised, light settings): 2.6 min on 16 vCPUs (Intel Xeon)"}], "GGAs with dispersion forces": [{"method": "BEEF-vdW", "program": "VASP 6.6.1", "notes": ["The ground state's runs didn't search the filling of the open d or f shell, so a state of lower energy, perhaps with a gap, may have been missed."], "values": {"volume": 27.49, "a": 9.165}, "minus_measured": {"volume": 0.93, "a": 0.105}, "volume_above_measured_percent": 3.5, "magnetic_order": "ferromagnetic, undecided"}, {"method": "optB86b-vdW", "program": "VASP 6.6.1", "values": {"volume": 26.3, "a": 9.03}, "minus_measured": {"volume": -0.26, "a": -0.03}, "volume_above_measured_percent": -1.0, "magnetic_order": "none"}, {"method": "optB88-vdW", "program": "VASP 6.6.1", "values": {"volume": 26.86, "a": 9.094}, "minus_measured": {"volume": 0.3, "a": 0.034}, "volume_above_measured_percent": 1.1, "magnetic_order": "none"}, {"method": "PBE+D3", "program": "our DFT code", "values": {"volume": 25.84, "a": 8.978}, "minus_measured": {"volume": -0.72, "a": -0.082}, "volume_above_measured_percent": -2.7, "magnetic_order": "none", "vCPU_hours": 0.94, "longest_run": "Our DFT code, PBE+D3 single point (28 atoms, 54 k-points, spin-polarised, light settings): 91 s on 16 vCPUs (AMD EPYC)"}, {"method": "rev-vdW-DF2", "program": "VASP 6.6.1", "values": {"volume": 26.35, "a": 9.036}, "minus_measured": {"volume": -0.21, "a": -0.024}, "volume_above_measured_percent": -0.8, "magnetic_order": "none"}, {"method": "revPBE+D3", "program": "our DFT code", "values": {"volume": 25.5, "a": 8.938}, "minus_measured": {"volume": -1.06, "a": -0.122}, "volume_above_measured_percent": -4.0, "magnetic_order": "none", "vCPU_hours": 0.76, "longest_run": "Our DFT code, revPBE+D3 single point (28 atoms, 64 k-points, spin-polarised, light settings): 70 s on 16 vCPUs (AMD EPYC)"}, {"method": "rVV10", "program": "VASP 6.6.1", "values": {"volume": 27.69, "a": 9.187}, "minus_measured": {"volume": 1.13, "a": 0.127}, "volume_above_measured_percent": 4.3, "magnetic_order": "none"}, {"method": "vdW-DF-cx", "program": "VASP 6.6.1", "values": {"volume": 25.87, "a": 8.981}, "minus_measured": {"volume": -0.69, "a": -0.079}, "volume_above_measured_percent": -2.6, "magnetic_order": "none"}, {"method": "vdW-DF2", "program": "VASP 6.6.1", "values": {"volume": 29.63, "a": 9.397}, "minus_measured": {"volume": 3.07, "a": 0.337}, "volume_above_measured_percent": 11.6, "magnetic_order": "none"}, {"method": "vdW-DF3-opt2", "program": "VASP 6.6.1", "values": {"volume": 26.21, "a": 9.02}, "minus_measured": {"volume": -0.35, "a": -0.04}, "volume_above_measured_percent": -1.3, "magnetic_order": "none"}], "meta-GGAs": [{"method": "LAK", "program": "VASP 6.6.1", "notes": ["The ground state's runs didn't search the filling of the open d or f shell, so a state of lower energy, perhaps with a gap, may have been missed."], "values": {"volume": 28.34, "a": 9.258}, "minus_measured": {"volume": 1.78, "a": 0.198}, "volume_above_measured_percent": 6.7, "magnetic_order": "ferromagnetic, undecided"}, {"method": "MS2", "program": "VASP 6.6.1", "values": {"volume": 26.24, "a": 9.023}, "minus_measured": {"volume": -0.32, "a": -0.037}, "volume_above_measured_percent": -1.2, "magnetic_order": "none"}, {"method": "revTPSS", "program": "VASP 6.6.1", "values": {"volume": 26.36, "a": 9.038}, "minus_measured": {"volume": -0.2, "a": -0.022}, "volume_above_measured_percent": -0.7, "magnetic_order": "none"}, {"method": "r²SCAN", "program": "our DFT code", "values": {"volume": 26.95, "a": 9.104}, "minus_measured": {"volume": 0.39, "a": 0.044}, "volume_above_measured_percent": 1.5, "magnetic_order": "none", "vCPU_hours": 1.4, "longest_run": "Our DFT code, r²SCAN single point (28 atoms, 64 k-points, spin-polarised, light settings): 2.5 min on 16 vCPUs (AMD EPYC)"}, {"method": "r²SCAN", "program": "VASP 6.6.1", "values": {"volume": 26.95, "a": 9.104}, "minus_measured": {"volume": 0.39, "a": 0.044}, "volume_above_measured_percent": 1.5, "magnetic_order": "none"}, {"method": "r²SCAN+D3", "program": "our DFT code", "values": {"volume": 26.45, "a": 9.048}, "minus_measured": {"volume": -0.11, "a": -0.012}, "volume_above_measured_percent": -0.4, "magnetic_order": "none", "vCPU_hours": 0.76, "longest_run": "Our DFT code, r²SCAN+D3 single point (14 atoms, 5×5×5 k-mesh, spin-polarised, light settings): 63 s on 4 vCPUs (AMD EPYC)"}, {"method": "r²SCAN+D4", "program": "our DFT code", "values": {"volume": 26.66, "a": 9.071}, "minus_measured": {"volume": 0.1, "a": 0.011}, "volume_above_measured_percent": 0.4, "magnetic_order": "none", "vCPU_hours": 1.0, "longest_run": "Our DFT code, r²SCAN+D4 single point (28 atoms, 54 k-points, spin-polarised, light settings): 64 s on 16 vCPUs (Intel Xeon)"}, {"method": "r²SCAN+rVV10", "program": "our DFT code", "values": {"volume": 26.54, "a": 9.057}, "minus_measured": {"volume": -0.02, "a": -0.003}, "volume_above_measured_percent": -0.1, "magnetic_order": "none", "vCPU_hours": 1.2, "longest_run": "Our DFT code, r²SCAN+rVV10 single point (28 atoms, 64 k-points, spin-polarised, light settings): 73 s on 16 vCPUs (AMD EPYC)"}, {"method": "SCAN", "program": "VASP 6.6.1", "values": {"volume": 26.85, "a": 9.093}, "minus_measured": {"volume": 0.29, "a": 0.033}, "volume_above_measured_percent": 1.1, "magnetic_order": "none"}], "hybrid functionals": [{"method": "B3LYP", "program": "our DFT code", "values": {"volume": 28.14, "a": 9.236}, "minus_measured": {"volume": 1.58, "a": 0.176}, "volume_above_measured_percent": 5.9, "magnetic_order": "none", "vCPU_hours": 5.0, "longest_run": "Our DFT code, B3LYP relaxation (14 atoms, 32 k-points, 5 steps): 4.3 min on 16 vCPUs (AMD EPYC)"}, {"method": "HSE06", "program": "our DFT code", "values": {"volume": 26.57, "a": 9.061}, "minus_measured": {"volume": 0.01, "a": 0.001}, "volume_above_measured_percent": 0.0, "magnetic_order": "none", "vCPU_hours": 5.8, "longest_run": "Our DFT code, HSE06 relaxation (14 atoms, 32 k-points, 4 steps): 7.2 min on 16 vCPUs (Intel Xeon)"}, {"method": "HSE06+D3", "program": "our DFT code", "values": {"volume": 25.13, "a": 8.894}, "minus_measured": {"volume": -1.43, "a": -0.166}, "volume_above_measured_percent": -5.4, "magnetic_order": "none", "vCPU_hours": 6.5, "longest_run": "Our DFT code, HSE06+D3 relaxation (14 atoms, 32 k-points, 6 steps): 6.3 min on 16 vCPUs (AMD EPYC)"}, {"method": "HSEsol", "program": "our DFT code", "values": {"volume": 25.74, "a": 8.966}, "minus_measured": {"volume": -0.82, "a": -0.094}, "volume_above_measured_percent": -3.1, "magnetic_order": "none", "vCPU_hours": 4.8, "longest_run": "Our DFT code, HSEsol relaxation (14 atoms, 32 k-points, 5 steps): 3.4 min on 16 vCPUs (AMD EPYC)"}, {"method": "PBE0", "program": "our DFT code", "values": {"volume": 26.59, "a": 9.063}, "minus_measured": {"volume": 0.03, "a": 0.003}, "volume_above_measured_percent": 0.1, "magnetic_order": "none", "vCPU_hours": 5.2, "longest_run": "Our DFT code, PBE0 relaxation (14 atoms, 32 k-points, 4 steps): 5.2 min on 16 vCPUs (Intel Xeon)"}, {"method": "r²SCAN0", "program": "our DFT code", "values": {"volume": 26.75, "a": 9.081}, "minus_measured": {"volume": 0.19, "a": 0.021}, "volume_above_measured_percent": 0.7, "magnetic_order": "none", "vCPU_hours": 5.0, "longest_run": "Our DFT code, r²SCAN0 relaxation (14 atoms, 32 k-points, 4 steps): 4.3 min on 16 vCPUs (AMD EPYC)"}, {"method": "r²SCANh", "program": "our DFT code", "values": {"volume": 26.85, "a": 9.093}, "minus_measured": {"volume": 0.29, "a": 0.033}, "volume_above_measured_percent": 1.1, "magnetic_order": "none", "vCPU_hours": 4.7, "longest_run": "Our DFT code, r²SCANh relaxation (14 atoms, 32 k-points, 4 steps): 3.2 min on 16 vCPUs (AMD EPYC)"}]}, "without_a_value": [{"methods": ["OFR2 in VASP"], "why": "Our set-up doesn't run it."}]}